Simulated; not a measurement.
{"formula": "C", "space_group": "P6_3/mmc", "property": "sound and Debye temperature", "units": {"Debye temperature": "K"}, "notes": ["The starting structure is a measured one from the Crystallography Open Database, with 4 atoms in the primitive cell.", "A method without structure_from relaxed the crystal itself. Its time sums all of its runs on this crystal, with any search of magnetic orders. A method with structure_from starts from that ground state, whose runs its time leaves out, and so does one with relaxed_again_from, which then relaxes the crystal by its own method. Runs on elements and free atoms, which many crystals share, are mostly left out too. Machines differ, so like runs' times can differ severalfold. K-points are counted before symmetry."], "measured": [{"quantity": "Debye temperature", "value": 413, "conditions": "in the low-temperature limit", "source": "quoted by KnowledgeDoor's Elements Handbook"}], "calculated": {"hybrid functionals": [{"method": "HSE06+D3, from the polycrystal's moduli", "program": "dft", "structure_from": "HSE06+D3", "calculation": "small strains in HSE06", "notes": ["The DFT code strained the relaxed crystal in HSE06+D3. Its stresses are corrected for a coarse k-mesh by runs of r²SCAN+rVV10."], "values": {"Debye temperature": 1166}, "minus_measured": {"Debye temperature": 753}, "vCPU_hours": 1.3, "longest_run": "HSE06+D3 relaxation in a fixed cell for the elastic constants (4 atoms, 845 k-points, 1 step): 40 s on 16 vCPUs (Intel Xeon)", "notes_on_the_results": {"notes": ["With 1,350 k-points on the coarse mesh in place of 845, the bulk and shear moduli are 173 and 121 GPa, and single strains' stiffnesses move by up to 3%."]}}]}, "without_a_value": [{"methods": ["small strains in a hybrid, on HSEsol"], "why": "It ran, and gave no value of this that we count. Its report says: Hill's mean would give a bulk modulus of 142 GPa and a shear modulus of 107 GPa. Those may be far off, and don't count as results, since the strain ε₄ costs too little to tell whether the crystal is mechanically stable."}, {"methods": ["small strains in a hybrid, on PBE0"], "why": "It ran, and gave no value of this that we count. Its report says: There are no elastic constants in PBE0. A strained cell's energy doesn't fit a stress that is linear in the strain, as happens near an instability. That was in r²SCAN at the hybrid's lattice, where the cells are first relaxed, so none was run in the hybrid."}, {"methods": ["small strains in a hybrid, on B3LYP"], "why": "It ran, and gave no value of this that we count. Its report says: No moduli are given, since the strain ε₃ costs too little to tell whether the crystal is mechanically stable."}]}